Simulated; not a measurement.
{"formula": "HfC", "space_group": "Fm-3m", "property": "thermal expansion", "units": {"mean linear thermal expansion": "10⁻⁶/K"}, "notes": ["The starting structure is a calculated one from the Materials Project, with 2 atoms in the primitive cell.", "A method without structure_from relaxed the crystal itself. Its time sums all of its runs on this crystal, with any search of magnetic orders. A method with structure_from starts from that ground state, whose runs its time leaves out, and so does one with relaxed_again_from, which then relaxes the crystal by its own method. Runs on elements and free atoms, which many crystals share, are mostly left out too. Machines differ, so like runs' times can differ severalfold. K-points are counted before symmetry."], "notes_on_several_methods": [{"methods": "all", "note": "This first-order formula was chosen here over the full quasi-harmonic one because it matched measured expansions better, and this crystal may have been among those compared."}], "measured": [{"quantity": "mean linear thermal expansion", "value": 6.59, "conditions": "from 298 to 885 K, by interferometric dilatometry, on dense samples", "source": "Grisaffe, Journal of the American Ceramic Society, 1960"}], "calculated": {"learned potentials": [{"method": "PET-MAD, quasi-harmonic to first order, on a structure that the potential relaxed and DFT didn't", "program": "the learned potential PET-MAD", "relaxed_again_from": "r²SCAN", "calculation": "quasi-harmonic phonons in a learned potential", "values": {"mean linear thermal expansion": 8.03}, "minus_measured": {"mean linear thermal expansion": 1.44}, "vCPU_hours": 0.051, "longest_run": "The learned potential PET-MAD, relaxation, and quasi-harmonic phonons in supercells (2-atom unit cell): 36 s on 4 vCPUs (AMD EPYC)"}, {"method": "PET-OMAD, quasi-harmonic to first order, on a structure that the potential relaxed and DFT didn't", "program": "the learned potential PET-OMAD", "relaxed_again_from": "r²SCAN", "calculation": "quasi-harmonic phonons in a learned potential", "values": {"mean linear thermal expansion": 6.52}, "minus_measured": {"mean linear thermal expansion": -0.07}, "vCPU_hours": 0.033, "longest_run": "The learned potential PET-OMAD, relaxation, and quasi-harmonic phonons in supercells (2-atom unit cell): 21 s on 4 vCPUs (AMD EPYC)"}, {"method": "PET-OMat, quasi-harmonic to first order, on a structure that the potential relaxed and DFT didn't", "program": "the learned potential PET-OMat", "relaxed_again_from": "r²SCAN", "calculation": "quasi-harmonic phonons in a learned potential", "values": {"mean linear thermal expansion": 7.46}, "minus_measured": {"mean linear thermal expansion": 0.87}, "vCPU_hours": 0.041, "longest_run": "The learned potential PET-OMat, relaxation, and quasi-harmonic phonons in supercells (2-atom unit cell): 29 s on 4 vCPUs (AMD EPYC)"}], "GGAs": [{"method": "PBEsol, quasi-harmonic to first order, on the crystal relaxed again in that", "program": "The DFT code; the learned potential PET-OMAD; the learned potential PET-MAD; the learned potential PET-OMat", "relaxed_again_from": "r²SCAN", "calculation": "quasi-harmonic phonons", "notes": ["Learned potentials only chose its wavevectors and screened its stability."], "values": {"mean linear thermal expansion": 6.49}, "minus_measured": {"mean linear thermal expansion": -0.1}, "vCPU_hours": 0.41, "longest_run": "PBEsol single point (8 atoms, 300 k-points): 38 s on 4 vCPUs (Intel Xeon)"}], "meta-GGAs": [{"method": "r²SCAN, quasi-harmonic to first order", "program": "The DFT code; the learned potential PET-OMAD; the learned potential PET-MAD; the learned potential PET-OMat", "structure_from": "r²SCAN", "calculation": "quasi-harmonic phonons", "notes": ["Learned potentials only chose its wavevectors and screened its stability."], "values": {"mean linear thermal expansion": 6.61}, "minus_measured": {"mean linear thermal expansion": 0.02}, "vCPU_hours": 0.6, "longest_run": "r²SCAN single point (8 atoms, 294 k-points): 41 s on 4 vCPUs (AMD EPYC)"}]}}